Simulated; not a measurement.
{"formula": "Ni2MnSn", "space_group": "Fm-3m", "property": "cell", "units": {"volume": "Å³ per atom", "a": "Å"}, "notes": ["The measured volume is a single paper's, mostly at room temperature, and other papers' can differ from it by 1 or 2%.", "A calculated cell leaves out zero-point and thermal expansion, unless its method names them.", "The starting structure is a measured one from the Crystallography Open Database, with 4 atoms in the primitive cell.", "Each ground state has the lowest of a few collinear magnetic orders, which needn't be the real crystal's.", "A method without structure_from relaxed the crystal itself. Its time sums all of its runs on this crystal, with any search of magnetic orders. A method with structure_from starts from that ground state, whose runs its time leaves out, and so does one with relaxed_again_from, which then relaxes the crystal by its own method. Runs on elements and free atoms, which many crystals share, are mostly left out too. Machines differ, so like runs' times can differ severalfold. K-points are counted before symmetry."], "measured": [{"quantity": "volume", "value": 13.91, "conditions": "at an unlisted temperature", "source": "Physica Status Solidi, Sectio A: Applied Research 76, K117, 1983; COD 1537755"}, {"quantity": "a", "value": 6.06, "conditions": "at an unlisted temperature", "source": "Physica Status Solidi, Sectio A: Applied Research 76, K117, 1983; COD 1537755"}], "calculated": {"learned potentials": [{"method": "MACE-MPA-0 (a learned potential that was trained on PBE), at its own relaxed structure and not DFT's", "program": "UPET 0.3.1; MACE 0.3.16; ASE 3.30", "calculation": "a look by learned potentials", "values": {"volume": 13.95}, "minus_measured": {"volume": 0.04}, "vCPU_hours": 0.67, "longest_run": "The learned potentials MACE-MPA-0, PET-MAD, PET-OMat and PET-OMATPES, relaxation in each (56 atoms): 50 s on 4 vCPUs (AMD EPYC)", "time_is_shared_with": ["PET-OMATPES", "PET-OMat"]}, {"method": "PET-OMat (a learned potential that was trained on PBE), at its own relaxed structure and not DFT's", "program": "UPET 0.3.1; MACE 0.3.16; ASE 3.30", "calculation": "a look by learned potentials", "values": {"volume": 13.79}, "minus_measured": {"volume": -0.12}, "vCPU_hours": 0.67, "longest_run": "The learned potentials MACE-MPA-0, PET-MAD, PET-OMat and PET-OMATPES, relaxation in each (56 atoms): 50 s on 4 vCPUs (AMD EPYC)", "time_is_shared_with": ["PET-OMATPES", "MACE-MPA-0"]}, {"method": "PET-OMATPES (a learned potential that was trained on r²SCAN), at its own relaxed structure and not DFT's", "program": "UPET 0.3.1; MACE 0.3.16; ASE 3.30", "calculation": "a look by learned potentials", "values": {"volume": 13.66}, "minus_measured": {"volume": -0.25}, "vCPU_hours": 0.67, "longest_run": "The learned potentials MACE-MPA-0, PET-MAD, PET-OMat and PET-OMATPES, relaxation in each (56 atoms): 50 s on 4 vCPUs (AMD EPYC)", "time_is_shared_with": ["PET-OMat", "MACE-MPA-0"]}], "the local density approximation": [{"method": "LDA", "program": "our DFT code", "values": {"volume": 12.74, "a": 5.886}, "minus_measured": {"volume": -1.17, "a": -0.174}, "volume_above_measured_percent": -8.4, "magnetic_order": "ferromagnetic", "vCPU_hours": 0.098, "longest_run": "Our DFT code, LDA single point (16 atoms, 216 k-points, spin-polarised, light settings): 12 s on 4 vCPUs (AMD EPYC)"}], "GGAs": [{"method": "AM05", "program": "VASP 6.6.1", "values": {"volume": 13.21, "a": 5.956}, "minus_measured": {"volume": -0.7, "a": -0.104}, "volume_above_measured_percent": -5.1, "magnetic_order": "ferromagnetic"}, {"method": "BLYP", "program": "our DFT code", "values": {"volume": 14.63, "a": 6.163}, "minus_measured": {"volume": 0.72, "a": 0.103}, "volume_above_measured_percent": 5.2, "magnetic_order": "ferromagnetic", "vCPU_hours": 0.11, "longest_run": "Our DFT code, BLYP single point (16 atoms, 128 k-points, spin-polarised, light settings): 10 s on 4 vCPUs (AMD EPYC)"}, {"method": "PBE", "program": "VASP 6.6.1", "values": {"volume": 13.91, "a": 6.06}, "minus_measured": {"volume": 0.0, "a": 0.0}, "volume_above_measured_percent": 0.0, "magnetic_order": "ferromagnetic"}, {"method": "PBE", "program": "our DFT code", "values": {"volume": 13.9, "a": 6.058}, "minus_measured": {"volume": -0.01, "a": -0.002}, "volume_above_measured_percent": -0.1, "magnetic_order": "ferromagnetic", "vCPU_hours": 0.12, "longest_run": "Our DFT code, PBE relaxation (8 atoms, 392 k-points, spin-polarised, 5 steps): 11 s on 16 vCPUs (Intel Xeon)"}, {"method": "PBEsol", "program": "our DFT code", "values": {"volume": 13.24, "a": 5.961}, "minus_measured": {"volume": -0.67, "a": -0.099}, "volume_above_measured_percent": -4.8, "magnetic_order": "ferromagnetic", "vCPU_hours": 0.1, "longest_run": "Our DFT code, PBEsol single point (16 atoms, 216 k-points, spin-polarised, light settings): 12 s on 4 vCPUs (AMD EPYC)"}, {"method": "PBEsol", "program": "VASP 6.6.1", "values": {"volume": 13.25, "a": 5.963}, "minus_measured": {"volume": -0.66, "a": -0.097}, "volume_above_measured_percent": -4.7, "magnetic_order": "ferromagnetic"}, {"method": "revPBE", "program": "our DFT code", "values": {"volume": 14.22, "a": 6.104}, "minus_measured": {"volume": 0.31, "a": 0.044}, "volume_above_measured_percent": 2.2, "magnetic_order": "ferromagnetic", "vCPU_hours": 0.11, "longest_run": "Our DFT code, revPBE single point (8 atoms, 864 k-points, spin-polarised): 13 s on 4 vCPUs (AMD EPYC)"}, {"method": "RPBE", "program": "our DFT code", "values": {"volume": 14.34, "a": 6.121}, "minus_measured": {"volume": 0.43, "a": 0.061}, "volume_above_measured_percent": 3.1, "magnetic_order": "ferromagnetic", "vCPU_hours": 0.1, "longest_run": "Our DFT code, RPBE single point (16 atoms, 128 k-points, spin-polarised, light settings): 10 s on 4 vCPUs (AMD EPYC)"}], "GGAs with dispersion forces": [{"method": "BEEF-vdW", "program": "VASP 6.6.1", "values": {"volume": 14.2, "a": 6.102}, "minus_measured": {"volume": 0.29, "a": 0.042}, "volume_above_measured_percent": 2.1, "magnetic_order": "ferromagnetic"}, {"method": "optB86b-vdW", "program": "VASP 6.6.1", "values": {"volume": 13.55, "a": 6.008}, "minus_measured": {"volume": -0.36, "a": -0.052}, "volume_above_measured_percent": -2.6, "magnetic_order": "ferromagnetic"}, {"method": "optB88-vdW", "program": "VASP 6.6.1", "values": {"volume": 13.82, "a": 6.047}, "minus_measured": {"volume": -0.09, "a": -0.013}, "volume_above_measured_percent": -0.6, "magnetic_order": "ferromagnetic"}, {"method": "PBE+D3", "program": "our DFT code", "values": {"volume": 13.44, "a": 5.991}, "minus_measured": {"volume": -0.47, "a": -0.069}, "volume_above_measured_percent": -3.4, "magnetic_order": "ferromagnetic", "vCPU_hours": 0.11, "longest_run": "Our DFT code, PBE+D3 single point (16 atoms, 216 k-points, spin-polarised, light settings): 13 s on 4 vCPUs (AMD EPYC)"}, {"method": "rev-vdW-DF2", "program": "VASP 6.6.1", "values": {"volume": 13.6, "a": 6.015}, "minus_measured": {"volume": -0.31, "a": -0.045}, "volume_above_measured_percent": -2.2, "magnetic_order": "ferromagnetic"}, {"method": "revPBE+D3", "program": "our DFT code", "caution": "Some of these results are doubtful; see the notes after them.", "values": {"volume": 13.32, "a": 5.973}, "minus_measured": {"volume": -0.59, "a": -0.087}, "volume_above_measured_percent": -4.3, "magnetic_order": "ferromagnetic", "vCPU_hours": 0.12, "longest_run": "Our DFT code, revPBE+D3 single point (16 atoms, 216 k-points, spin-polarised, light settings): 14 s on 4 vCPUs (AMD EPYC)", "notes_on_the_results": {"notes": ["D3's coefficients change steeply with this crystal's size, which may have given it a false cell, energy, modulus or magnetic order."]}}, {"method": "rVV10", "program": "VASP 6.6.1", "values": {"volume": 14.06, "a": 6.081}, "minus_measured": {"volume": 0.15, "a": 0.021}, "volume_above_measured_percent": 1.1, "magnetic_order": "ferromagnetic"}, {"method": "vdW-DF-cx", "program": "VASP 6.6.1", "values": {"volume": 13.36, "a": 5.98}, "minus_measured": {"volume": -0.55, "a": -0.08}, "volume_above_measured_percent": -3.9, "magnetic_order": "ferromagnetic"}, {"method": "vdW-DF2", "program": "VASP 6.6.1", "values": {"volume": 15.05, "a": 6.221}, "minus_measured": {"volume": 1.14, "a": 0.161}, "volume_above_measured_percent": 8.2, "magnetic_order": "ferromagnetic"}, {"method": "vdW-DF3-opt2", "program": "VASP 6.6.1", "values": {"volume": 13.54, "a": 6.006}, "minus_measured": {"volume": -0.37, "a": -0.054}, "volume_above_measured_percent": -2.6, "magnetic_order": "ferromagnetic"}], "meta-GGAs": [{"method": "LAK", "program": "VASP 6.6.1", "values": {"volume": 14.43, "a": 6.135}, "minus_measured": {"volume": 0.52, "a": 0.075}, "volume_above_measured_percent": 3.8, "magnetic_order": "ferromagnetic"}, {"method": "MS2", "program": "VASP 6.6.1", "notes": ["In our tests on magnetic metals, MS2's runs in VASP on one structure settled in states up to 0.17 eV per atom apart."], "values": {"volume": 13.3, "a": 5.971}, "minus_measured": {"volume": -0.61, "a": -0.089}, "volume_above_measured_percent": -4.4, "magnetic_order": "antiferromagnetic"}, {"method": "OFR2", "program": "VASP 6.6.1", "values": {"volume": 13.36, "a": 5.978}, "minus_measured": {"volume": -0.55, "a": -0.082}, "volume_above_measured_percent": -4.0, "magnetic_order": "ferromagnetic"}, {"method": "r²SCAN", "program": "our DFT code", "values": {"volume": 13.63, "a": 6.019}, "minus_measured": {"volume": -0.28, "a": -0.041}, "volume_above_measured_percent": -2.0, "magnetic_order": "ferromagnetic", "vCPU_hours": 0.27, "longest_run": "Our DFT code, r²SCAN relaxation (4 atoms, 16×16×16 k-mesh, spin-polarised, 4 steps): 15 s on 16 vCPUs (Intel Xeon)"}, {"method": "r²SCAN", "program": "VASP 6.6.1", "values": {"volume": 13.64, "a": 6.021}, "minus_measured": {"volume": -0.27, "a": -0.039}, "volume_above_measured_percent": -1.9, "magnetic_order": "ferromagnetic"}, {"method": "r²SCAN", "program": "ABINIT 10.8.3", "values": {"volume": 13.68, "a": 6.027}, "minus_measured": {"volume": -0.23, "a": -0.033}, "volume_above_measured_percent": -1.6, "magnetic_order": "ferromagnetic"}, {"method": "r²SCAN+D3", "program": "our DFT code", "values": {"volume": 13.43, "a": 5.99}, "minus_measured": {"volume": -0.48, "a": -0.07}, "volume_above_measured_percent": -3.4, "magnetic_order": "ferromagnetic", "vCPU_hours": 0.23, "longest_run": "Our DFT code, r²SCAN+D3 single point (16 atoms, 216 k-points, spin-polarised, light settings): 17 s on 4 vCPUs (AMD EPYC)"}, {"method": "r²SCAN+D4", "program": "our DFT code", "values": {"volume": 13.51, "a": 6.002}, "minus_measured": {"volume": -0.4, "a": -0.058}, "volume_above_measured_percent": -2.8, "magnetic_order": "ferromagnetic", "vCPU_hours": 0.19, "longest_run": "Our DFT code, r²SCAN+D4 single point (16 atoms, 216 k-points, spin-polarised, light settings): 15 s on 4 vCPUs (AMD EPYC)"}, {"method": "r²SCAN+rVV10", "program": "our DFT code", "values": {"volume": 13.47, "a": 5.996}, "minus_measured": {"volume": -0.44, "a": -0.064}, "volume_above_measured_percent": -3.2, "magnetic_order": "ferromagnetic", "vCPU_hours": 0.23, "longest_run": "Our DFT code, r²SCAN+rVV10 single point (16 atoms, 256 k-points, spin-polarised, light settings): 10 s on 16 vCPUs (AMD EPYC)"}], "hybrid functionals": [{"method": "B3LYP", "program": "our DFT code", "values": {"volume": 14.4, "a": 6.13}, "minus_measured": {"volume": 0.49, "a": 0.07}, "volume_above_measured_percent": 3.5, "magnetic_order": "ferromagnetic, undecided", "vCPU_hours": 24, "longest_run": "Our DFT code, B3LYP relaxation (8 atoms, 256 k-points, spin-polarised, 15 steps): 78 min on 16 vCPUs (AMD EPYC)"}, {"method": "HSE06", "program": "our DFT code", "values": {"volume": 13.9, "a": 6.058}, "minus_measured": {"volume": -0.01, "a": -0.002}, "volume_above_measured_percent": -0.1, "magnetic_order": "ferromagnetic, undecided", "vCPU_hours": 7.3, "longest_run": "Our DFT code, HSE06 relaxation (8 atoms, 256 k-points, spin-polarised, 6 steps): 13 min on 16 vCPUs (Intel Xeon)"}, {"method": "HSE06+D3", "program": "our DFT code", "values": {"volume": 13.31, "a": 5.971}, "minus_measured": {"volume": -0.6, "a": -0.089}, "volume_above_measured_percent": -4.3, "magnetic_order": "ferromagnetic, undecided", "vCPU_hours": 6.1, "longest_run": "Our DFT code, HSE06+D3 relaxation (8 atoms, 256 k-points, spin-polarised, 6 steps): 13 min on 16 vCPUs (Intel Xeon)"}, {"method": "HSEsol", "program": "our DFT code", "values": {"volume": 13.43, "a": 5.989}, "minus_measured": {"volume": -0.48, "a": -0.071}, "volume_above_measured_percent": -3.5, "magnetic_order": "ferromagnetic, undecided", "vCPU_hours": 5.7, "longest_run": "Our DFT code, HSEsol relaxation (8 atoms, 256 k-points, spin-polarised, 6 steps): 9.8 min on 16 vCPUs (AMD EPYC)"}, {"method": "PBE0", "program": "our DFT code", "values": {"volume": 13.85, "a": 6.051}, "minus_measured": {"volume": -0.06, "a": -0.009}, "volume_above_measured_percent": -0.4, "magnetic_order": "ferromagnetic, undecided", "vCPU_hours": 7.9, "longest_run": "Our DFT code, PBE0 relaxation (8 atoms, 256 k-points, spin-polarised, 6 steps): 11 min on 16 vCPUs (AMD EPYC)"}, {"method": "r²SCAN0", "program": "our DFT code", "values": {"volume": 13.7, "a": 6.03}, "minus_measured": {"volume": -0.21, "a": -0.03}, "volume_above_measured_percent": -1.5, "magnetic_order": "ferromagnetic, undecided", "vCPU_hours": 15, "longest_run": "Our DFT code, r²SCAN0 relaxation (8 atoms, 256 k-points, spin-polarised, 9 steps): 28 min on 16 vCPUs (AMD EPYC)"}, {"method": "r²SCANh", "program": "our DFT code", "values": {"volume": 13.67, "a": 6.025}, "minus_measured": {"volume": -0.24, "a": -0.035}, "volume_above_measured_percent": -1.7, "magnetic_order": "ferromagnetic, undecided", "vCPU_hours": 7.7, "longest_run": "Our DFT code, r²SCANh relaxation (8 atoms, 256 k-points, spin-polarised, 6 steps): 14 min on 16 vCPUs (Intel Xeon)"}]}, "without_a_value": [{"methods": ["PBE+U in our DFT code"], "why": "Our set-up doesn't run it: PBE+U's Hubbard U and elements' energies were fitted to oxides, and don't hold in an alloy."}, {"methods": ["SCAN in VASP"], "why": "Our set-up doesn't run it."}, {"methods": ["revTPSS in VASP"], "why": "Our set-up doesn't run it."}, {"methods": ["r²SCAN-L in VASP"], "why": "Our set-up doesn't run it."}]}